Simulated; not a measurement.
{"formula": "Nb3Pb", "space_group": "Pm-3n", "property": "cell", "units": {"volume": "Å³ per atom", "a": "Å"}, "notes": ["The measured volume is a single paper's, mostly at room temperature, and other papers' can differ from it by 1 or 2%.", "A calculated cell leaves out zero-point and thermal expansion, unless its method names them.", "The starting structure is a measured one from the Crystallography Open Database, with 8 atoms in the primitive cell.", "Each ground state has the lowest of a few collinear magnetic orders, which needn't be the real crystal's.", "A method without structure_from relaxed the crystal itself. Its time sums all of its runs on this crystal, with any search of magnetic orders. A method with structure_from starts from that ground state, whose runs its time leaves out, and so does one with relaxed_again_from, which then relaxes the crystal by its own method. Runs on elements and free atoms, which many crystals share, are mostly left out too. Machines differ, so like runs' times can differ severalfold. K-points are counted before symmetry."], "measured": [{"quantity": "volume", "value": 18.3, "conditions": "at an unlisted temperature", "source": "Monatshefte für Chemie 94, 473, 1963; COD 1523834"}, {"quantity": "a", "value": 5.27, "conditions": "at an unlisted temperature", "source": "Monatshefte für Chemie 94, 473, 1963; COD 1523834"}], "calculated": {"learned potentials": [{"method": "MACE-MPA-0 (a learned potential that was trained on PBE), at its own relaxed structure and not DFT's", "program": "UPET 0.3.1; MACE 0.3.16; ASE 3.30", "calculation": "a look by learned potentials", "values": {"volume": 19.35}, "minus_measured": {"volume": 1.05}, "vCPU_hours": 0.28, "longest_run": "The learned potentials MACE-MPA-0, PET-MAD, PET-OMat and PET-OMATPES, relaxation in each (16 atoms): 37 s on 4 vCPUs (AMD EPYC)", "time_is_shared_with": ["PET-OMATPES", "PET-OMat"]}, {"method": "PET-OMat (a learned potential that was trained on PBE), at its own relaxed structure and not DFT's", "program": "UPET 0.3.1; MACE 0.3.16; ASE 3.30", "calculation": "a look by learned potentials", "values": {"volume": 19.51}, "minus_measured": {"volume": 1.21}, "vCPU_hours": 0.28, "longest_run": "The learned potentials MACE-MPA-0, PET-MAD, PET-OMat and PET-OMATPES, relaxation in each (16 atoms): 37 s on 4 vCPUs (AMD EPYC)", "time_is_shared_with": ["PET-OMATPES", "MACE-MPA-0"]}, {"method": "PET-OMATPES (a learned potential that was trained on r²SCAN), at its own relaxed structure and not DFT's", "program": "UPET 0.3.1; MACE 0.3.16; ASE 3.30", "calculation": "a look by learned potentials", "values": {"volume": 19.33}, "minus_measured": {"volume": 1.03}, "vCPU_hours": 0.28, "longest_run": "The learned potentials MACE-MPA-0, PET-MAD, PET-OMat and PET-OMATPES, relaxation in each (16 atoms): 37 s on 4 vCPUs (AMD EPYC)", "time_is_shared_with": ["PET-OMat", "MACE-MPA-0"]}], "the local density approximation": [{"method": "LDA", "program": "our DFT code", "values": {"volume": 18.28, "a": 5.268}, "minus_measured": {"volume": -0.02, "a": -0.002}, "volume_above_measured_percent": -0.1, "magnetic_order": "none", "vCPU_hours": 0.22, "longest_run": "Our DFT code, LDA single point with band energies (8 atoms, 500 k-points, bands at 78 k-points): 25 s on 4 vCPUs (Intel Xeon)"}], "GGAs": [{"method": "AM05", "program": "VASP 6.6.1", "values": {"volume": 18.62, "a": 5.301}, "minus_measured": {"volume": 0.32, "a": 0.031}, "volume_above_measured_percent": 1.8, "magnetic_order": "none"}, {"method": "BLYP", "program": "our DFT code", "values": {"volume": 20.25, "a": 5.452}, "minus_measured": {"volume": 1.95, "a": 0.182}, "volume_above_measured_percent": 10.7, "magnetic_order": "none", "vCPU_hours": 0.26, "longest_run": "Our DFT code, BLYP single point (16 atoms, 128 k-points, spin-polarised, light settings): 37 s on 4 vCPUs (Intel Xeon)"}, {"method": "PBE", "program": "VASP 6.6.1", "values": {"volume": 19.38, "a": 5.372}, "minus_measured": {"volume": 1.08, "a": 0.102}, "volume_above_measured_percent": 5.9, "magnetic_order": "none"}, {"method": "PBE", "program": "our DFT code", "values": {"volume": 19.37, "a": 5.371}, "minus_measured": {"volume": 1.07, "a": 0.101}, "volume_above_measured_percent": 5.9, "magnetic_order": "none", "vCPU_hours": 0.33, "longest_run": "Our DFT code, PBE single point (16 atoms, 128 k-points, spin-polarised, light settings): 56 s on 4 vCPUs (Intel Xeon)"}, {"method": "PBEsol", "program": "our DFT code", "values": {"volume": 18.68, "a": 5.307}, "minus_measured": {"volume": 0.38, "a": 0.037}, "volume_above_measured_percent": 2.1, "magnetic_order": "none", "vCPU_hours": 0.28, "longest_run": "Our DFT code, PBEsol single point (16 atoms, 128 k-points, spin-polarised, light settings): 39 s on 4 vCPUs (Intel Xeon)"}, {"method": "PBEsol", "program": "VASP 6.6.1", "values": {"volume": 18.68, "a": 5.306}, "minus_measured": {"volume": 0.38, "a": 0.036}, "volume_above_measured_percent": 2.1, "magnetic_order": "none"}, {"method": "revPBE", "program": "our DFT code", "values": {"volume": 19.62, "a": 5.394}, "minus_measured": {"volume": 1.32, "a": 0.124}, "volume_above_measured_percent": 7.3, "magnetic_order": "none", "vCPU_hours": 0.22, "longest_run": "Our DFT code, revPBE relaxation (8 atoms, 256 k-points, spin-polarised, 4 steps): 30 s on 4 vCPUs (Intel Xeon)"}, {"method": "RPBE", "program": "our DFT code", "values": {"volume": 19.72, "a": 5.404}, "minus_measured": {"volume": 1.42, "a": 0.134}, "volume_above_measured_percent": 7.8, "magnetic_order": "none", "vCPU_hours": 0.28, "longest_run": "Our DFT code, RPBE single point (16 atoms, 128 k-points, spin-polarised, light settings): 57 s on 4 vCPUs (Intel Xeon)"}], "GGAs with dispersion forces": [{"method": "BEEF-vdW", "program": "VASP 6.6.1", "values": {"volume": 19.5, "a": 5.383}, "minus_measured": {"volume": 1.2, "a": 0.113}, "volume_above_measured_percent": 6.6, "magnetic_order": "none"}, {"method": "optB86b-vdW", "program": "VASP 6.6.1", "values": {"volume": 18.98, "a": 5.335}, "minus_measured": {"volume": 0.68, "a": 0.065}, "volume_above_measured_percent": 3.7, "magnetic_order": "none"}, {"method": "optB88-vdW", "program": "VASP 6.6.1", "values": {"volume": 19.31, "a": 5.366}, "minus_measured": {"volume": 1.01, "a": 0.096}, "volume_above_measured_percent": 5.6, "magnetic_order": "none"}, {"method": "PBE+D3", "program": "our DFT code", "values": {"volume": 18.66, "a": 5.304}, "minus_measured": {"volume": 0.36, "a": 0.034}, "volume_above_measured_percent": 2.0, "magnetic_order": "none", "vCPU_hours": 0.26, "longest_run": "Our DFT code, PBE+D3 single point (16 atoms, 128 k-points, spin-polarised, light settings): 29 s on 4 vCPUs (Intel Xeon)"}, {"method": "rev-vdW-DF2", "program": "VASP 6.6.1", "values": {"volume": 19.03, "a": 5.339}, "minus_measured": {"volume": 0.73, "a": 0.069}, "volume_above_measured_percent": 4.0, "magnetic_order": "none"}, {"method": "revPBE+D3", "program": "our DFT code", "values": {"volume": 18.3, "a": 5.27}, "minus_measured": {"volume": 0.0, "a": 0.0}, "volume_above_measured_percent": 0.0, "magnetic_order": "none", "vCPU_hours": 0.31, "longest_run": "Our DFT code, revPBE+D3 single point (16 atoms, 128 k-points, spin-polarised, light settings): 39 s on 4 vCPUs (Intel Xeon)"}, {"method": "rVV10", "program": "VASP 6.6.1", "values": {"volume": 19.82, "a": 5.413}, "minus_measured": {"volume": 1.52, "a": 0.143}, "volume_above_measured_percent": 8.3, "magnetic_order": "none"}, {"method": "vdW-DF-cx", "program": "VASP 6.6.1", "values": {"volume": 18.76, "a": 5.315}, "minus_measured": {"volume": 0.46, "a": 0.045}, "volume_above_measured_percent": 2.6, "magnetic_order": "none"}, {"method": "vdW-DF2", "program": "VASP 6.6.1", "values": {"volume": 20.77, "a": 5.497}, "minus_measured": {"volume": 2.47, "a": 0.227}, "volume_above_measured_percent": 13.5, "magnetic_order": "none"}, {"method": "vdW-DF3-opt2", "program": "VASP 6.6.1", "values": {"volume": 18.96, "a": 5.333}, "minus_measured": {"volume": 0.66, "a": 0.063}, "volume_above_measured_percent": 3.6, "magnetic_order": "none"}], "meta-GGAs": [{"method": "LAK", "program": "VASP 6.6.1", "values": {"volume": 20.07, "a": 5.435}, "minus_measured": {"volume": 1.77, "a": 0.165}, "volume_above_measured_percent": 9.7, "magnetic_order": "ferromagnetic, undecided"}, {"method": "MS2", "program": "VASP 6.6.1", "values": {"volume": 18.85, "a": 5.322}, "minus_measured": {"volume": 0.55, "a": 0.052}, "volume_above_measured_percent": 3.0, "magnetic_order": "none"}, {"method": "OFR2", "program": "VASP 6.6.1", "values": {"volume": 18.92, "a": 5.329}, "minus_measured": {"volume": 0.62, "a": 0.059}, "volume_above_measured_percent": 3.4, "magnetic_order": "none"}, {"method": "revTPSS", "program": "VASP 6.6.1", "values": {"volume": 18.82, "a": 5.32}, "minus_measured": {"volume": 0.52, "a": 0.05}, "volume_above_measured_percent": 2.9, "magnetic_order": "none"}, {"method": "r²SCAN", "program": "our DFT code", "values": {"volume": 19.16, "a": 5.352}, "minus_measured": {"volume": 0.86, "a": 0.082}, "volume_above_measured_percent": 4.7, "magnetic_order": "ferromagnetic, too faint to trust", "vCPU_hours": 0.41, "longest_run": "Our DFT code, r²SCAN single point with density of states (8 atoms, 128 k-points, 1,024-point k-mesh for the density of states, spin-polarised): 38 s on 4 vCPUs (Intel Xeon)"}, {"method": "r²SCAN", "program": "VASP 6.6.1", "values": {"volume": 19.16, "a": 5.352}, "minus_measured": {"volume": 0.86, "a": 0.082}, "volume_above_measured_percent": 4.8, "magnetic_order": "none"}, {"method": "r²SCAN", "program": "ABINIT 10.8.3", "values": {"volume": 19.16, "a": 5.352}, "minus_measured": {"volume": 0.86, "a": 0.082}, "volume_above_measured_percent": 4.7, "magnetic_order": "none"}, {"method": "r²SCAN+D3", "program": "our DFT code", "values": {"volume": 18.85, "a": 5.322}, "minus_measured": {"volume": 0.55, "a": 0.052}, "volume_above_measured_percent": 3.0, "magnetic_order": "ferromagnetic, too faint to trust", "vCPU_hours": 0.45, "longest_run": "Our DFT code, r²SCAN+D3 single point (16 atoms, 128 k-points, spin-polarised, light settings): 66 s on 4 vCPUs (Intel Xeon)"}, {"method": "r²SCAN+D4", "program": "our DFT code", "values": {"volume": 19.06, "a": 5.342}, "minus_measured": {"volume": 0.76, "a": 0.072}, "volume_above_measured_percent": 4.2, "magnetic_order": "ferromagnetic, too faint to trust", "vCPU_hours": 0.41, "longest_run": "Our DFT code, r²SCAN+D4 relaxation (8 atoms, 256 k-points, spin-polarised, 4 steps): 40 s on 4 vCPUs (Intel Xeon)"}, {"method": "r²SCAN+rVV10", "program": "our DFT code", "values": {"volume": 18.98, "a": 5.335}, "minus_measured": {"volume": 0.68, "a": 0.065}, "volume_above_measured_percent": 3.8, "magnetic_order": "ferromagnetic, too faint to trust", "vCPU_hours": 0.57, "longest_run": "Our DFT code, r²SCAN+rVV10 single point with density of states (8 atoms, 128 k-points, 1,024-point k-mesh for the density of states, spin-polarised): 46 s on 4 vCPUs (Intel Xeon)"}, {"method": "SCAN", "program": "VASP 6.6.1", "values": {"volume": 18.99, "a": 5.336}, "minus_measured": {"volume": 0.69, "a": 0.066}, "volume_above_measured_percent": 3.8, "magnetic_order": "none"}], "hybrid functionals": [{"method": "B3LYP", "program": "our DFT code", "values": {"volume": 19.65, "a": 5.397}, "minus_measured": {"volume": 1.35, "a": 0.127}, "volume_above_measured_percent": 7.4, "magnetic_order": "ferromagnetic, too faint to trust", "vCPU_hours": 2.0, "longest_run": "Our DFT code, B3LYP relaxation (8 atoms, 5×5×5 k-mesh, spin-polarised, 5 steps): 6.1 min on 16 vCPUs (Intel Xeon)"}, {"method": "HSE06", "program": "our DFT code", "values": {"volume": 18.9, "a": 5.327}, "minus_measured": {"volume": 0.6, "a": 0.057}, "volume_above_measured_percent": 3.3, "magnetic_order": "ferromagnetic, too faint to trust", "vCPU_hours": 1.6, "longest_run": "Our DFT code, HSE06 relaxation (8 atoms, 5×5×5 k-mesh, spin-polarised, 5 steps): 4.0 min on 16 vCPUs (AMD EPYC)"}, {"method": "HSE06", "program": "VASP 6.6.1", "values": {"volume": 18.86, "a": 5.323}, "minus_measured": {"volume": 0.56, "a": 0.053}, "volume_above_measured_percent": 3.1, "magnetic_order": "ferromagnetic"}, {"method": "HSE06+D3", "program": "our DFT code", "values": {"volume": 17.98, "a": 5.24}, "minus_measured": {"volume": -0.32, "a": -0.03}, "volume_above_measured_percent": -1.7, "magnetic_order": "ferromagnetic, too faint to trust", "vCPU_hours": 1.4, "longest_run": "Our DFT code, HSE06+D3 relaxation (8 atoms, 5×5×5 k-mesh, spin-polarised, 5 steps): 3.6 min on 16 vCPUs (AMD EPYC)"}, {"method": "HSEsol", "program": "our DFT code", "values": {"volume": 18.5, "a": 5.289}, "minus_measured": {"volume": 0.2, "a": 0.019}, "volume_above_measured_percent": 1.1, "magnetic_order": "ferromagnetic, too faint to trust", "vCPU_hours": 1.4, "longest_run": "Our DFT code, HSEsol relaxation (8 atoms, 5×5×5 k-mesh, spin-polarised, 5 steps): 3.8 min on 16 vCPUs (Intel Xeon)"}, {"method": "PBE0", "program": "our DFT code", "values": {"volume": 18.91, "a": 5.328}, "minus_measured": {"volume": 0.61, "a": 0.058}, "volume_above_measured_percent": 3.4, "magnetic_order": "ferromagnetic, too faint to trust", "vCPU_hours": 2.7, "longest_run": "Our DFT code, PBE0 relaxation (8 atoms, 5×5×5 k-mesh, spin-polarised, 5 steps): 8.8 min on 16 vCPUs (AMD EPYC)"}, {"method": "r²SCAN0", "program": "our DFT code", "values": {"volume": 18.85, "a": 5.322}, "minus_measured": {"volume": 0.55, "a": 0.052}, "volume_above_measured_percent": 3.0, "magnetic_order": "ferromagnetic, too faint to trust", "vCPU_hours": 1.2, "longest_run": "Our DFT code, r²SCAN0 relaxation (8 atoms, 5×5×5 k-mesh, spin-polarised, 5 steps): 3.2 min on 16 vCPUs (AMD EPYC)"}, {"method": "r²SCANh", "program": "our DFT code", "values": {"volume": 19.03, "a": 5.34}, "minus_measured": {"volume": 0.73, "a": 0.07}, "volume_above_measured_percent": 4.0, "magnetic_order": "ferromagnetic, too faint to trust", "vCPU_hours": 1.3, "longest_run": "Our DFT code, r²SCANh relaxation (8 atoms, 5×5×5 k-mesh, spin-polarised, 4 steps): 3.7 min on 16 vCPUs (Intel Xeon)"}]}}